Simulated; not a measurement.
{"formula": "CoSi2", "space_group": "Fm-3m", "property": "cell", "units": {"volume": "Å³ per atom", "a": "Å"}, "notes": ["The measured volume is a single paper's, mostly at room temperature, and other papers' can differ from it by 1 or 2%.", "A calculated cell leaves out zero-point and thermal expansion, unless its method names them.", "The starting structure is a measured one from the Crystallography Open Database, with 3 atoms in the primitive cell.", "A method without structure_from relaxed the crystal itself. Its time sums all of its runs on this crystal, with any search of magnetic orders. A method with structure_from starts from that ground state, whose runs its time leaves out, and so does one with relaxed_again_from, which then relaxes the crystal by its own method. Runs on elements and free atoms, which many crystals share, are mostly left out too. Machines differ, so like runs' times can differ severalfold. K-points are counted before symmetry."], "measured": [{"quantity": "volume", "value": 12.87, "conditions": "at an unlisted temperature", "source": "Comptes Rendus Hebdomadaires des Seances de l'Academie des Sciences 231, 626, 1950; COD 1008148"}, {"quantity": "a", "value": 5.365, "conditions": "at an unlisted temperature", "source": "Comptes Rendus Hebdomadaires des Seances de l'Academie des Sciences 231, 626, 1950; COD 1008148"}], "calculated": {"learned potentials": [{"method": "MACE-MPA-0 (a learned potential that was trained on PBE), at its own relaxed structure and not DFT's", "program": "UPET 0.3.1; MACE 0.3.16; ASE 3.30", "calculation": "a look by learned potentials", "values": {"volume": 12.97}, "minus_measured": {"volume": 0.1}, "vCPU_hours": 0.25, "longest_run": "The learned potentials MACE-MPA-0, PET-MAD, PET-OMat and PET-OMATPES, relaxation in each (28 atoms): 50 s on 4 vCPUs (AMD EPYC)", "time_is_shared_with": ["PET-OMATPES", "PET-OMat"]}, {"method": "PET-OMat (a learned potential that was trained on PBE), at its own relaxed structure and not DFT's", "program": "UPET 0.3.1; MACE 0.3.16; ASE 3.30", "calculation": "a look by learned potentials", "values": {"volume": 12.81}, "minus_measured": {"volume": -0.06}, "vCPU_hours": 0.25, "longest_run": "The learned potentials MACE-MPA-0, PET-MAD, PET-OMat and PET-OMATPES, relaxation in each (28 atoms): 50 s on 4 vCPUs (AMD EPYC)", "time_is_shared_with": ["PET-OMATPES", "MACE-MPA-0"]}, {"method": "PET-OMATPES (a learned potential that was trained on r²SCAN), at its own relaxed structure and not DFT's", "program": "UPET 0.3.1; MACE 0.3.16; ASE 3.30", "calculation": "a look by learned potentials", "values": {"volume": 12.51}, "minus_measured": {"volume": -0.36}, "vCPU_hours": 0.25, "longest_run": "The learned potentials MACE-MPA-0, PET-MAD, PET-OMat and PET-OMATPES, relaxation in each (28 atoms): 50 s on 4 vCPUs (AMD EPYC)", "time_is_shared_with": ["PET-OMat", "MACE-MPA-0"]}], "the local density approximation": [{"method": "LDA", "program": "our DFT code", "values": {"volume": 12.22, "a": 5.274}, "minus_measured": {"volume": -0.65, "a": -0.091}, "volume_above_measured_percent": -5.0, "vCPU_hours": 0.017, "longest_run": "Our DFT code, LDA relaxation (3 atoms, 18×18×18 k-mesh, 4 steps): 5 s on 4 vCPUs (AMD EPYC)"}], "GGAs": [{"method": "AM05", "program": "VASP 6.6.1", "values": {"volume": 12.44, "a": 5.304}, "minus_measured": {"volume": -0.43, "a": -0.061}, "volume_above_measured_percent": -3.4}, {"method": "BLYP", "program": "our DFT code", "values": {"volume": 13.38, "a": 5.435}, "minus_measured": {"volume": 0.51, "a": 0.07}, "volume_above_measured_percent": 4.0, "vCPU_hours": 0.027, "longest_run": "Our DFT code, BLYP relaxation (3 atoms, 17×17×17 k-mesh, 4 steps): 14 s on 4 vCPUs (Intel Xeon)"}, {"method": "PBE", "program": "VASP 6.6.1", "values": {"volume": 12.84, "a": 5.36}, "minus_measured": {"volume": -0.03, "a": -0.005}, "volume_above_measured_percent": -0.3}, {"method": "PBE", "program": "our DFT code", "values": {"volume": 12.83, "a": 5.36}, "minus_measured": {"volume": -0.04, "a": -0.005}, "volume_above_measured_percent": -0.3, "vCPU_hours": 0.017, "longest_run": "Our DFT code, PBE relaxation (3 atoms, 5,488 k-points, 4 steps): 5 s on 4 vCPUs (AMD EPYC)"}, {"method": "PBEsol", "program": "our DFT code", "values": {"volume": 12.49, "a": 5.312}, "minus_measured": {"volume": -0.38, "a": -0.053}, "volume_above_measured_percent": -2.9, "vCPU_hours": 0.02, "longest_run": "Our DFT code, PBEsol relaxation (3 atoms, 1,024 k-points, 4 steps): 6 s on 4 vCPUs (Intel Xeon)"}, {"method": "PBEsol", "program": "VASP 6.6.1", "values": {"volume": 12.51, "a": 5.315}, "minus_measured": {"volume": -0.36, "a": -0.05}, "volume_above_measured_percent": -2.8}, {"method": "revPBE", "program": "our DFT code", "values": {"volume": 12.99, "a": 5.382}, "minus_measured": {"volume": 0.12, "a": 0.017}, "volume_above_measured_percent": 0.9, "vCPU_hours": 0.016, "longest_run": "Our DFT code, revPBE relaxation (3 atoms, 5,488 k-points, 4 steps): 5 s on 4 vCPUs (AMD EPYC)"}, {"method": "RPBE", "program": "our DFT code", "values": {"volume": 13.05, "a": 5.39}, "minus_measured": {"volume": 0.18, "a": 0.025}, "volume_above_measured_percent": 1.4, "vCPU_hours": 0.018, "longest_run": "Our DFT code, RPBE relaxation (3 atoms, 5,488 k-points, 4 steps): 5 s on 4 vCPUs (AMD EPYC)"}], "GGAs with dispersion forces": [{"method": "BEEF-vdW", "program": "VASP 6.6.1", "values": {"volume": 12.84, "a": 5.361}, "minus_measured": {"volume": -0.03, "a": -0.004}, "volume_above_measured_percent": -0.2}, {"method": "optB86b-vdW", "program": "VASP 6.6.1", "values": {"volume": 12.73, "a": 5.345}, "minus_measured": {"volume": -0.14, "a": -0.02}, "volume_above_measured_percent": -1.1}, {"method": "optB88-vdW", "program": "VASP 6.6.1", "values": {"volume": 12.92, "a": 5.371}, "minus_measured": {"volume": 0.05, "a": 0.006}, "volume_above_measured_percent": 0.4}, {"method": "PBE+D3", "program": "our DFT code", "values": {"volume": 12.43, "a": 5.304}, "minus_measured": {"volume": -0.44, "a": -0.061}, "volume_above_measured_percent": -3.4, "vCPU_hours": 0.021, "longest_run": "Our DFT code, PBE+D3 relaxation (3 atoms, 1,024 k-points, 5 steps): 7 s on 4 vCPUs (Intel Xeon)"}, {"method": "rev-vdW-DF2", "program": "VASP 6.6.1", "values": {"volume": 12.74, "a": 5.347}, "minus_measured": {"volume": -0.13, "a": -0.018}, "volume_above_measured_percent": -1.0}, {"method": "revPBE+D3", "program": "our DFT code", "values": {"volume": 12.21, "a": 5.272}, "minus_measured": {"volume": -0.66, "a": -0.093}, "volume_above_measured_percent": -5.1, "vCPU_hours": 0.034, "longest_run": "Our DFT code, revPBE+D3 relaxation (3 atoms, 18×18×18 k-mesh, 4 steps): 16 s on 4 vCPUs (Intel Xeon)"}, {"method": "rVV10", "program": "VASP 6.6.1", "values": {"volume": 13.06, "a": 5.391}, "minus_measured": {"volume": 0.19, "a": 0.026}, "volume_above_measured_percent": 1.4}, {"method": "vdW-DF-cx", "program": "VASP 6.6.1", "values": {"volume": 12.62, "a": 5.33}, "minus_measured": {"volume": -0.25, "a": -0.035}, "volume_above_measured_percent": -2.0}, {"method": "vdW-DF2", "program": "VASP 6.6.1", "values": {"volume": 13.66, "a": 5.473}, "minus_measured": {"volume": 0.79, "a": 0.108}, "volume_above_measured_percent": 6.2}, {"method": "vdW-DF3-opt2", "program": "VASP 6.6.1", "values": {"volume": 12.71, "a": 5.342}, "minus_measured": {"volume": -0.16, "a": -0.023}, "volume_above_measured_percent": -1.3}], "meta-GGAs": [{"method": "LAK", "program": "VASP 6.6.1", "values": {"volume": 12.76, "a": 5.35}, "minus_measured": {"volume": -0.11, "a": -0.015}, "volume_above_measured_percent": -0.8}, {"method": "MS2", "program": "VASP 6.6.1", "values": {"volume": 12.55, "a": 5.32}, "minus_measured": {"volume": -0.32, "a": -0.045}, "volume_above_measured_percent": -2.5}, {"method": "OFR2", "program": "VASP 6.6.1", "values": {"volume": 12.51, "a": 5.314}, "minus_measured": {"volume": -0.36, "a": -0.051}, "volume_above_measured_percent": -2.8}, {"method": "revTPSS", "program": "VASP 6.6.1", "values": {"volume": 12.43, "a": 5.304}, "minus_measured": {"volume": -0.44, "a": -0.061}, "volume_above_measured_percent": -3.4}, {"method": "r²SCAN", "program": "our DFT code", "values": {"volume": 12.51, "a": 5.315}, "minus_measured": {"volume": -0.36, "a": -0.05}, "volume_above_measured_percent": -2.8, "vCPU_hours": 0.048, "longest_run": "Our DFT code, r²SCAN relaxation (3 atoms, 1,024 k-points, 4 steps): 13 s on 4 vCPUs (Intel Xeon)"}, {"method": "r²SCAN", "program": "VASP 6.6.1", "values": {"volume": 12.5, "a": 5.314}, "minus_measured": {"volume": -0.37, "a": -0.051}, "volume_above_measured_percent": -2.9}, {"method": "r²SCAN", "program": "ABINIT 10.8.3", "values": {"volume": 12.53, "a": 5.318}, "minus_measured": {"volume": -0.34, "a": -0.047}, "volume_above_measured_percent": -2.6}, {"method": "r²SCAN+D3", "program": "our DFT code", "values": {"volume": 12.34, "a": 5.29}, "minus_measured": {"volume": -0.53, "a": -0.075}, "volume_above_measured_percent": -4.1, "vCPU_hours": 0.053, "longest_run": "Our DFT code, r²SCAN+D3 relaxation (3 atoms, 18×18×18 k-mesh, 4 steps): 21 s on 4 vCPUs (Intel Xeon)"}, {"method": "r²SCAN+D4", "program": "our DFT code", "values": {"volume": 12.4, "a": 5.299}, "minus_measured": {"volume": -0.47, "a": -0.066}, "volume_above_measured_percent": -3.7, "vCPU_hours": 0.029, "longest_run": "Our DFT code, r²SCAN+D4 relaxation (3 atoms, 18×18×18 k-mesh, 3 steps): 7 s on 4 vCPUs (AMD EPYC)"}, {"method": "r²SCAN+rVV10", "program": "our DFT code", "values": {"volume": 12.45, "a": 5.307}, "minus_measured": {"volume": -0.42, "a": -0.058}, "volume_above_measured_percent": -3.2, "vCPU_hours": 0.041, "longest_run": "Our DFT code, r²SCAN+rVV10 relaxation (3 atoms, 18×18×18 k-mesh, 4 steps): 10 s on 4 vCPUs (AMD EPYC)"}, {"method": "r²SCAN-L", "program": "VASP 6.6.1", "values": {"volume": 12.65, "a": 5.334}, "minus_measured": {"volume": -0.22, "a": -0.031}, "volume_above_measured_percent": -1.7}], "hybrid functionals": [{"method": "B3LYP", "program": "our DFT code", "values": {"volume": 12.81, "a": 5.356}, "minus_measured": {"volume": -0.06, "a": -0.009}, "volume_above_measured_percent": -0.5, "vCPU_hours": 0.51, "longest_run": "Our DFT code, B3LYP single point (3 atoms, 8×8×8 k-mesh, spin-polarised): 53 s on 16 vCPUs (AMD EPYC)"}, {"method": "HSE06", "program": "our DFT code", "values": {"volume": 12.38, "a": 5.296}, "minus_measured": {"volume": -0.49, "a": -0.069}, "volume_above_measured_percent": -3.8, "vCPU_hours": 0.4, "longest_run": "Our DFT code, HSE06 single point (3 atoms, 8×8×8 k-mesh, spin-polarised): 29 s on 16 vCPUs (Intel Xeon)"}, {"method": "HSE06+D3", "program": "our DFT code", "values": {"volume": 11.96, "a": 5.236}, "minus_measured": {"volume": -0.91, "a": -0.129}, "volume_above_measured_percent": -7.1, "vCPU_hours": 0.41, "longest_run": "Our DFT code, HSE06+D3 single point (3 atoms, 8×8×8 k-mesh, spin-polarised): 36 s on 16 vCPUs (AMD EPYC)"}, {"method": "HSEsol", "program": "our DFT code", "values": {"volume": 12.17, "a": 5.266}, "minus_measured": {"volume": -0.7, "a": -0.099}, "volume_above_measured_percent": -5.4, "vCPU_hours": 0.46, "longest_run": "Our DFT code, HSEsol single point (3 atoms, 8×8×8 k-mesh): 31 s on 16 vCPUs (Intel Xeon)"}, {"method": "PBE0", "program": "our DFT code", "values": {"volume": 12.36, "a": 5.293}, "minus_measured": {"volume": -0.51, "a": -0.072}, "volume_above_measured_percent": -3.9, "vCPU_hours": 0.46, "longest_run": "Our DFT code, PBE0 relaxation (3 atoms, 8×8×8 k-mesh, 4 steps): 33 s on 16 vCPUs (AMD EPYC)"}, {"method": "r²SCAN0", "program": "our DFT code", "values": {"volume": 12.18, "a": 5.268}, "minus_measured": {"volume": -0.69, "a": -0.097}, "volume_above_measured_percent": -5.4, "vCPU_hours": 0.96, "longest_run": "Our DFT code, r²SCAN0 relaxation (3 atoms, 8×8×8 k-mesh, 5 steps): 2.2 min on 16 vCPUs (Intel Xeon)"}, {"method": "r²SCANh", "program": "our DFT code", "values": {"volume": 12.37, "a": 5.294}, "minus_measured": {"volume": -0.5, "a": -0.071}, "volume_above_measured_percent": -3.9, "vCPU_hours": 0.5, "longest_run": "Our DFT code, r²SCANh single point (3 atoms, 8×8×8 k-mesh, spin-polarised): 41 s on 16 vCPUs (AMD EPYC)"}]}, "without_a_value": [{"methods": ["PBE+U in our DFT code"], "why": "Our set-up doesn't run it: PBE+U's Hubbard U and elements' energies were fitted to oxides, and don't hold in an alloy."}, {"methods": ["SCAN in VASP"], "why": "Our set-up doesn't run it."}]}